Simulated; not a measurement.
{"formula": "YAl2", "space_group": "Fd-3m", "property": "formation and cohesive energy", "units": {"formation energy": "eV per atom", "cohesive energy": "eV per atom"}, "notes": ["A measured enthalpy of formation is usually for about 298 K, and from the elements in their standard states. It includes zero-point motion and the heat that the compound and its elements take up from 0 K, which a calculated formation energy leaves out.", "The starting structure is a calculated one from the Materials Project, with 6 atoms in the primitive cell.", "A method without structure_from relaxed the crystal itself. Its time sums all of its runs on this crystal, with any search of magnetic orders. A method with structure_from starts from that ground state, whose runs its time leaves out, and so does one with relaxed_again_from, which then relaxes the crystal by its own method. Runs on elements and free atoms, which many crystals share, are mostly left out too. Machines differ, so like runs' times can differ severalfold. K-points are counted before symmetry."], "measured": [{"quantity": "enthalpy of formation", "value": -0.554, "conditions": "give or take 0.026, at 298 K, by high-temperature Calvet calorimetry, taken here to be of the form with space group Fd-3m", "source": "quoted by Gilev et al., 2021"}, {"quantity": "cohesive energy", "value": 4.29, "conditions": "as an enthalpy, which we made from the first enthalpy of formation above and the elements' measured enthalpies of atomisation at 298 K", "source": "for the elements, Li, A Compendium of Geochemistry, 2000, Table I-2, mostly from the NBS tables of 1982; Cox et al., CODATA Key Values for Thermodynamics, 1989", "remark": "Vibrations, and the free atoms' spin–orbit coupling, usually put such a value below the cohesive energy that is calculated without them, most of all with light or with heavy elements."}], "calculated": {"learned potentials": [{"method": "MACE-MPA-0 (a learned potential that was trained on PBE), at its own relaxed structure and not DFT's", "program": "UPET 0.3.1; MACE 0.3.16; ASE 3.30", "values": {"formation energy": -0.532}, "minus_measured": {"formation energy": 0.022}, "vCPU_hours": 0.44, "longest_run": "The learned potentials MACE-MPA-0, PET-MAD, PET-OMat and PET-OMATPES, relaxation in each (16 atoms): 45 s on 4 vCPUs (AMD EPYC)", "time_is_shared_with": ["PET-MAD", "PET-OMATPES", "PET-OMat"]}, {"method": "PET-MAD (a learned potential that was trained on r²SCAN), at its own relaxed structure and not DFT's", "program": "UPET 0.3.1; MACE 0.3.16; ASE 3.30", "values": {"formation energy": -0.585}, "minus_measured": {"formation energy": -0.031}, "vCPU_hours": 0.44, "longest_run": "The learned potentials MACE-MPA-0, PET-MAD, PET-OMat and PET-OMATPES, relaxation in each (16 atoms): 45 s on 4 vCPUs (AMD EPYC)", "time_is_shared_with": ["PET-OMATPES", "PET-OMat", "MACE-MPA-0"]}, {"method": "PET-OMat (a learned potential that was trained on PBE), at its own relaxed structure and not DFT's", "program": "UPET 0.3.1; MACE 0.3.16; ASE 3.30", "values": {"formation energy": -0.549}, "minus_measured": {"formation energy": 0.005}, "vCPU_hours": 0.44, "longest_run": "The learned potentials MACE-MPA-0, PET-MAD, PET-OMat and PET-OMATPES, relaxation in each (16 atoms): 45 s on 4 vCPUs (AMD EPYC)", "time_is_shared_with": ["PET-MAD", "PET-OMATPES", "MACE-MPA-0"]}, {"method": "PET-OMATPES (a learned potential that was trained on r²SCAN), at its own relaxed structure and not DFT's", "program": "UPET 0.3.1; MACE 0.3.16; ASE 3.30", "values": {"formation energy": -0.58}, "minus_measured": {"formation energy": -0.026}, "vCPU_hours": 0.44, "longest_run": "The learned potentials MACE-MPA-0, PET-MAD, PET-OMat and PET-OMATPES, relaxation in each (16 atoms): 45 s on 4 vCPUs (AMD EPYC)", "time_is_shared_with": ["PET-MAD", "PET-OMat", "MACE-MPA-0"]}], "the local density approximation": [{"method": "LDA", "program": "our DFT code", "notes": ["Its PAW files were made for PBE, and in tests two programs' LDA formation energies typically differed by 0.01 eV per atom, and by 0.02 in oxides."], "values": {"formation energy": -0.564}, "minus_measured": {"formation energy": -0.01}, "vCPU_hours": 0.19, "longest_run": "Our DFT code, LDA single point (12 atoms, 216 k-points, spin-polarised, light settings): 61 s on 4 vCPUs (Intel Xeon)"}], "GGAs": [{"method": "BLYP", "program": "our DFT code", "values": {"formation energy": -0.538}, "minus_measured": {"formation energy": 0.016}, "vCPU_hours": 0.12, "longest_run": "Our DFT code, BLYP single point (12 atoms, 216 k-points, spin-polarised, light settings): 18 s on 4 vCPUs (Intel Xeon)"}, {"method": "PBE", "program": "VASP 6.6.1", "values": {"formation energy": -0.541}, "minus_measured": {"formation energy": 0.013}}, {"method": "PBE", "program": "our DFT code", "values": {"formation energy": -0.538}, "minus_measured": {"formation energy": 0.016}, "vCPU_hours": 0.2, "longest_run": "Our DFT code, PBE single point (12 atoms, 256 k-points, spin-polarised, light settings): 55 s on 4 vCPUs (Intel Xeon)"}, {"method": "PBEsol", "program": "our DFT code", "values": {"formation energy": -0.551}, "minus_measured": {"formation energy": 0.003}, "vCPU_hours": 0.19, "longest_run": "Our DFT code, PBEsol single point (6 atoms, 7×7×7 k-mesh, spin-polarised, light settings): 27 s on 4 vCPUs (Intel Xeon)"}, {"method": "PBEsol", "program": "VASP 6.6.1", "values": {"formation energy": -0.553}, "minus_measured": {"formation energy": 0.001}}, {"method": "revPBE", "program": "our DFT code", "values": {"formation energy": -0.53}, "minus_measured": {"formation energy": 0.024}, "vCPU_hours": 0.14, "longest_run": "Our DFT code, revPBE single point (12 atoms, 216 k-points, spin-polarised, light settings): 19 s on 4 vCPUs (Intel Xeon)"}, {"method": "RPBE", "program": "our DFT code", "values": {"formation energy": -0.527}, "minus_measured": {"formation energy": 0.027}, "vCPU_hours": 0.2, "longest_run": "Our DFT code, RPBE single point (12 atoms, 256 k-points, spin-polarised, light settings): 59 s on 4 vCPUs (Intel Xeon)"}], "GGAs with dispersion forces": [{"method": "BEEF-vdW", "program": "VASP 6.6.1", "values": {"formation energy": -0.547}, "minus_measured": {"formation energy": 0.007}}, {"method": "optB86b-vdW", "program": "VASP 6.6.1", "values": {"formation energy": -0.563}, "minus_measured": {"formation energy": -0.009}}, {"method": "PBE+D3", "program": "our DFT code", "values": {"formation energy": -0.556}, "minus_measured": {"formation energy": -0.002}, "vCPU_hours": 0.14, "longest_run": "Our DFT code, PBE+D3 single point (12 atoms, 256 k-points, spin-polarised, light settings): 20 s on 4 vCPUs (Intel Xeon)"}, {"method": "rev-vdW-DF2", "program": "VASP 6.6.1", "values": {"formation energy": -0.558}, "minus_measured": {"formation energy": -0.004}}, {"method": "revPBE+D3", "program": "our DFT code", "values": {"formation energy": -0.556}, "minus_measured": {"formation energy": -0.002}, "vCPU_hours": 0.15, "longest_run": "Our DFT code, revPBE+D3 single point (12 atoms, 256 k-points, spin-polarised, light settings): 18 s on 4 vCPUs (Intel Xeon)"}, {"method": "rVV10", "program": "VASP 6.6.1", "values": {"formation energy": -0.53}, "minus_measured": {"formation energy": 0.024}}, {"method": "vdW-DF-cx", "program": "VASP 6.6.1", "values": {"formation energy": -0.564}, "minus_measured": {"formation energy": -0.01}}, {"method": "vdW-DF2", "program": "VASP 6.6.1", "values": {"formation energy": -0.529}, "minus_measured": {"formation energy": 0.025}}, {"method": "vdW-DF3-opt2", "program": "VASP 6.6.1", "values": {"formation energy": -0.56}, "minus_measured": {"formation energy": -0.006}}, {"method": "BEEF-vdW, with its ensemble's spread", "program": "VASP 6.6.1", "relaxed_again_from": "r²SCAN", "uncertainty_of_the_calculation": {"formation energy": 0.03}, "values": {"formation energy": -0.547}, "minus_measured": {"formation energy": 0.007}}], "meta-GGAs": [{"method": "LAK", "program": "VASP 6.6.1", "notes": ["Its formation energy is from hcp Y (space group P6_3/mmc, ferromagnetic in LAK, unlike the real metal) and fcc Al (space group Fm-3m)."], "values": {"formation energy": -0.572}, "minus_measured": {"formation energy": -0.018}}, {"method": "MS2", "program": "VASP 6.6.1", "notes": ["Its formation energy is from hcp Y (space group P6_3/mmc, ferromagnetic in MS2, unlike the real metal) and fcc Al (space group Fm-3m)."], "values": {"formation energy": -0.565}, "minus_measured": {"formation energy": -0.011}}, {"method": "revTPSS", "program": "VASP 6.6.1", "notes": ["In our tests this functional took one or more elements, which it isn't run on, to energies that seem too low by over 0.1 eV per atom. A compound could do the same."], "values": {"formation energy": -0.562}, "minus_measured": {"formation energy": -0.008}}, {"method": "r²SCAN", "program": "our DFT code", "notes": ["Its formation energy is from hcp Y (space group P6_3/mmc, ferromagnetic in r²SCAN, unlike the real metal; the moments lower it by about 40 meV per atom) and fcc Al (space group Fm-3m)."], "values": {"formation energy": -0.581, "cohesive energy": 4.35}, "minus_measured": {"formation energy": -0.027, "cohesive energy": 0.06}, "vCPU_hours": 0.15, "longest_run": "Our DFT code, r²SCAN single point (6 atoms, 7×7×7 k-mesh, spin-polarised, light settings): 12 s on 4 vCPUs (Intel Xeon)"}, {"method": "r²SCAN", "program": "VASP 6.6.1", "notes": ["Its formation energy is from hcp Y (space group P6_3/mmc, ferromagnetic in r²SCAN, unlike the real metal; the moments lower it by about 40 meV per atom) and fcc Al (space group Fm-3m)."], "values": {"formation energy": -0.58, "cohesive energy": 4.36}, "minus_measured": {"formation energy": -0.026, "cohesive energy": 0.07}}, {"method": "r²SCAN", "program": "ABINIT 10.8.3", "notes": ["Its formation energy is from hcp Y (space group P6_3/mmc, ferromagnetic in r²SCAN, unlike the real metal; the moments lower it by about 40 meV per atom) and fcc Al (space group Fm-3m)."], "values": {"formation energy": -0.59}, "minus_measured": {"formation energy": -0.036}}, {"method": "r²SCAN+D3", "program": "our DFT code", "notes": ["Its formation energy is from hcp Y (space group P6_3/mmc, ferromagnetic in r²SCAN+D3, unlike the real metal; the moments lower it by about 40 meV per atom) and fcc Al (space group Fm-3m)."], "values": {"formation energy": -0.589}, "minus_measured": {"formation energy": -0.035}, "vCPU_hours": 0.26, "longest_run": "Our DFT code, r²SCAN+D3 single point (12 atoms, 216 k-points, spin-polarised, light settings): 14 s on 16 vCPUs (Intel Xeon)"}, {"method": "r²SCAN+D4", "program": "our DFT code", "notes": ["Its formation energy is from hcp Y (space group P6_3/mmc, ferromagnetic in r²SCAN+D4, unlike the real metal; the moments lower it by about 40 meV per atom) and fcc Al (space group Fm-3m)."], "values": {"formation energy": -0.581}, "minus_measured": {"formation energy": -0.027}, "vCPU_hours": 0.33, "longest_run": "Our DFT code, r²SCAN+D4 single point (6 atoms, 7×7×7 k-mesh, spin-polarised, light settings): 31 s on 4 vCPUs (Intel Xeon)"}, {"method": "r²SCAN+rVV10", "program": "our DFT code", "notes": ["Its formation energy is from hcp Y (space group P6_3/mmc, ferromagnetic in r²SCAN+rVV10, unlike the real metal; the moments lower it by about 40 meV per atom) and fcc Al (space group Fm-3m)."], "values": {"formation energy": -0.588, "cohesive energy": 4.53}, "minus_measured": {"formation energy": -0.034, "cohesive energy": 0.24}, "vCPU_hours": 0.31, "longest_run": "Our DFT code, r²SCAN+rVV10 single point (12 atoms, 216 k-points, spin-polarised, light settings): 21 s on 16 vCPUs (Intel Xeon)"}, {"method": "SCAN", "program": "VASP 6.6.1", "notes": ["Its formation energy is from hcp Y (space group P6_3/mmc, ferromagnetic in SCAN, unlike the real metal) and fcc Al (space group Fm-3m)."], "values": {"formation energy": -0.566}, "minus_measured": {"formation energy": -0.012}}], "hybrid functionals": [{"method": "B3LYP", "program": "our DFT code", "notes": ["Its formation energy is from hcp Y (space group P6_3/mmc, antiferromagnetic in the lowest state that our search found in B3LYP, unlike the real metal) and fcc Al (space group Fm-3m)."], "values": {"formation energy": -0.615}, "minus_measured": {"formation energy": -0.061}, "vCPU_hours": 0.67, "longest_run": "Our DFT code, B3LYP relaxation (6 atoms, 5×5×5 k-mesh, 4 steps): 1.9 min on 16 vCPUs (Intel Xeon)"}, {"method": "HSE06", "program": "our DFT code", "notes": ["Its formation energy is from hcp Y (space group P6_3/mmc, ferromagnetic in the lowest state that our search found in HSE06, unlike the real metal; the moments lower it by about 50 meV per atom) and fcc Al (space group Fm-3m)."], "values": {"formation energy": -0.589}, "minus_measured": {"formation energy": -0.035}, "vCPU_hours": 0.51, "longest_run": "Our DFT code, HSE06 relaxation (6 atoms, 5×5×5 k-mesh, 4 steps): 80 s on 16 vCPUs (Intel Xeon)"}, {"method": "HSE06", "program": "VASP 6.6.1", "notes": ["Its formation energy is from hcp Y (space group P6_3/mmc, ferromagnetic in the lowest state that our search found in HSE06, unlike the real metal; the moments lower it by about 50 meV per atom) and fcc Al (space group Fm-3m)."], "values": {"formation energy": -0.596}, "minus_measured": {"formation energy": -0.042}}, {"method": "HSE06+D3", "program": "our DFT code", "notes": ["Its formation energy is from hcp Y (space group P6_3/mmc, antiferromagnetic in the lowest state that our search found in HSE06+D3, unlike the real metal) and fcc Al (space group Fm-3m)."], "values": {"formation energy": -0.63}, "minus_measured": {"formation energy": -0.076}, "vCPU_hours": 0.63, "longest_run": "Our DFT code, HSE06+D3 relaxation (6 atoms, 5×5×5 k-mesh, 5 steps): 72 s on 16 vCPUs (Intel Xeon)"}, {"method": "HSEsol", "program": "our DFT code", "notes": ["Its formation energy is from hcp Y (space group P6_3/mmc, ferromagnetic in the lowest state that our search found in HSEsol, unlike the real metal) and fcc Al (space group Fm-3m)."], "values": {"formation energy": -0.606}, "minus_measured": {"formation energy": -0.052}, "vCPU_hours": 0.44, "longest_run": "Our DFT code, HSEsol relaxation (6 atoms, 5×5×5 k-mesh, 4 steps): 64 s on 16 vCPUs (Intel Xeon)"}, {"method": "PBE0", "program": "our DFT code", "notes": ["Its formation energy is from hcp Y (space group P6_3/mmc, ferromagnetic in the lowest state that our search found in PBE0, unlike the real metal) and fcc Al (space group Fm-3m)."], "values": {"formation energy": -0.606}, "minus_measured": {"formation energy": -0.052}, "vCPU_hours": 0.36, "longest_run": "Our DFT code, PBE0 relaxation (6 atoms, 5×5×5 k-mesh, 2 steps): 48 s on 16 vCPUs (Intel Xeon)"}, {"method": "r²SCAN0", "program": "our DFT code", "notes": ["Its formation energy is from hcp Y (space group P6_3/mmc, antiferromagnetic in the lowest state that our search found in r²SCAN0, unlike the real metal) and fcc Al (space group Fm-3m)."], "values": {"formation energy": -0.611}, "minus_measured": {"formation energy": -0.057}, "vCPU_hours": 0.45, "longest_run": "Our DFT code, r²SCAN0 relaxation (6 atoms, 5×5×5 k-mesh, 4 steps): 61 s on 16 vCPUs (Intel Xeon)"}, {"method": "r²SCANh", "program": "our DFT code", "notes": ["Its formation energy is from hcp Y (space group P6_3/mmc, ferromagnetic in the lowest state that our search found in r²SCANh, unlike the real metal; the moments lower it by about 75 meV per atom) and fcc Al (space group Fm-3m)."], "values": {"formation energy": -0.595}, "minus_measured": {"formation energy": -0.041}, "vCPU_hours": 0.34, "longest_run": "Our DFT code, r²SCANh relaxation (6 atoms, 5×5×5 k-mesh, 4 steps): 41 s on 16 vCPUs (AMD EPYC)"}], "the RPA": [{"method": "RPA", "program": "VASP 6.6.1", "structure_from": "r²SCAN", "uncertainty_of_the_calculation": {"formation energy": 0.04, "cohesive energy": 0.1}, "notes": ["The RPA's orbitals, r²SCAN's and not PBEsol's, were chosen here partly because they matched measured energies and volumes slightly better, in tests that may have included this crystal."], "values": {"formation energy": -0.6, "cohesive energy": 4.18}, "minus_measured": {"formation energy": -0.05, "cohesive energy": -0.11}}]}, "without_a_value": [{"methods": ["AM05 in VASP"], "why": "Our set-up doesn't run it."}, {"methods": ["optB88-vdW in VASP"], "why": "Our set-up doesn't run it."}, {"methods": ["r²SCAN-L in VASP"], "why": "Our set-up doesn't run it."}, {"methods": ["OFR2 in VASP"], "why": "Our set-up doesn't run it."}, {"methods": ["AFQMC on cohesion, on r²SCAN in our DFT code"], "why": "Our set-up doesn't run it: As it's set up here, AFQMC walks closed shells at one k-point, so it takes only an insulator without moments, and this crystal isn't one."}, {"methods": ["diffusion Monte Carlo on cohesion, on r²SCAN in our DFT code"], "why": "Our set-up doesn't run it: As it's set up here, diffusion Monte Carlo takes only an insulator without moments, and this crystal isn't one."}]}